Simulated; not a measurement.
{"formula": "Cs2NaFeCl6", "space_group": "Fm-3m", "property": "cell", "units": {"volume": "Å³ per atom", "a": "Å"}, "notes": ["The measured volume is a single paper's, mostly at room temperature, and other papers' can differ from it by 1 or 2%.", "A calculated cell leaves out zero-point and thermal expansion, unless its method names them.", "The starting structure is a measured one from the Crystallography Open Database, with 10 atoms in the primitive cell.", "The ground states with a U are in r²SCAN+U+rVV10 (U = 2.5 eV on Fe) and PBE+U (U = 3.5 eV on Fe).", "Each ground state has the lowest of a few collinear magnetic orders, which needn't be the real crystal's.", "A method without structure_from relaxed the crystal itself. Its time sums all of its runs on this crystal, with any search of magnetic orders. A method with structure_from starts from that ground state, whose runs its time leaves out, and so does one with relaxed_again_from, which then relaxes the crystal by its own method. Runs on elements and free atoms, which many crystals share, are mostly left out too. Machines differ, so like runs' times can differ severalfold. K-points are counted before symmetry."], "measured": [{"quantity": "volume", "value": 27.64, "conditions": "at 300 K", "source": "Wei et al., Journal of Materials Chemistry C, 2017; COD 7236989"}, {"quantity": "a", "value": 10.34, "conditions": "at 300 K", "source": "Wei et al., Journal of Materials Chemistry C, 2017; COD 7236989"}], "calculated": {"the local density approximation": [{"method": "LDA", "program": "our DFT code", "values": {"volume": 25.13, "a": 10.017}, "minus_measured": {"volume": -2.51, "a": -0.323}, "volume_above_measured_percent": -9.1, "magnetic_order": "antiferromagnetic", "vCPU_hours": 0.26, "longest_run": "Our DFT code, LDA single point (20 atoms, 108 k-points, spin-polarised): 23 s on 4 vCPUs (AMD EPYC)"}], "GGAs": [{"method": "AM05", "program": "VASP 6.6.1", "values": {"volume": 28.38, "a": 10.431}, "minus_measured": {"volume": 0.74, "a": 0.091}, "volume_above_measured_percent": 2.7, "magnetic_order": "antiferromagnetic"}, {"method": "BLYP", "program": "our DFT code", "values": {"volume": 30.87, "a": 10.729}, "minus_measured": {"volume": 3.23, "a": 0.389}, "volume_above_measured_percent": 11.7, "magnetic_order": "antiferromagnetic", "vCPU_hours": 0.27, "longest_run": "Our DFT code, BLYP single point (20 atoms, 64 k-points, spin-polarised): 30 s on 4 vCPUs (Intel Xeon)"}, {"method": "PBE", "program": "VASP 6.6.1", "values": {"volume": 29.14, "a": 10.524}, "minus_measured": {"volume": 1.5, "a": 0.184}, "volume_above_measured_percent": 5.4, "magnetic_order": "antiferromagnetic"}, {"method": "PBE", "program": "our DFT code", "values": {"volume": 29.13, "a": 10.523}, "minus_measured": {"volume": 1.49, "a": 0.183}, "volume_above_measured_percent": 5.4, "magnetic_order": "antiferromagnetic", "vCPU_hours": 0.25, "longest_run": "Our DFT code, PBE single point (20 atoms, 64 k-points, spin-polarised): 29 s on 4 vCPUs (AMD EPYC)"}, {"method": "PBEsol", "program": "our DFT code", "values": {"volume": 27.0, "a": 10.26}, "minus_measured": {"volume": -0.64, "a": -0.08}, "volume_above_measured_percent": -2.3, "magnetic_order": "antiferromagnetic", "vCPU_hours": 0.22, "longest_run": "Our DFT code, PBEsol single point (20 atoms, 108 k-points, spin-polarised): 26 s on 4 vCPUs (AMD EPYC)"}, {"method": "PBEsol", "program": "VASP 6.6.1", "values": {"volume": 27.02, "a": 10.263}, "minus_measured": {"volume": -0.62, "a": -0.077}, "volume_above_measured_percent": -2.2, "magnetic_order": "antiferromagnetic"}, {"method": "revPBE", "program": "our DFT code", "values": {"volume": 31.47, "a": 10.798}, "minus_measured": {"volume": 3.83, "a": 0.458}, "volume_above_measured_percent": 13.9, "magnetic_order": "antiferromagnetic", "vCPU_hours": 0.23, "longest_run": "Our DFT code, revPBE single point (20 atoms, 64 k-points, spin-polarised): 30 s on 4 vCPUs (AMD EPYC)"}, {"method": "RPBE", "program": "our DFT code", "values": {"volume": 31.99, "a": 10.856}, "minus_measured": {"volume": 4.35, "a": 0.516}, "volume_above_measured_percent": 15.7, "magnetic_order": "antiferromagnetic", "vCPU_hours": 0.28, "longest_run": "Our DFT code, RPBE single point (20 atoms, 64 k-points, spin-polarised): 30 s on 4 vCPUs (AMD EPYC)"}], "GGAs with dispersion forces": [{"method": "BEEF-vdW", "program": "VASP 6.6.1", "values": {"volume": 29.95, "a": 10.621}, "minus_measured": {"volume": 2.31, "a": 0.281}, "volume_above_measured_percent": 8.4, "magnetic_order": "ferromagnetic, undecided"}, {"method": "optB86b-vdW", "program": "VASP 6.6.1", "values": {"volume": 27.23, "a": 10.289}, "minus_measured": {"volume": -0.41, "a": -0.051}, "volume_above_measured_percent": -1.5, "magnetic_order": "antiferromagnetic"}, {"method": "optB88-vdW", "program": "VASP 6.6.1", "values": {"volume": 27.42, "a": 10.312}, "minus_measured": {"volume": -0.22, "a": -0.028}, "volume_above_measured_percent": -0.8, "magnetic_order": "antiferromagnetic"}, {"method": "PBE+D3", "program": "our DFT code", "values": {"volume": 27.68, "a": 10.345}, "minus_measured": {"volume": 0.04, "a": 0.005}, "volume_above_measured_percent": 0.1, "magnetic_order": "antiferromagnetic", "vCPU_hours": 0.28, "longest_run": "Our DFT code, PBE+D3 single point (20 atoms, 32 k-points, spin-polarised, light settings): 26 s on 4 vCPUs (Intel Xeon)"}, {"method": "rev-vdW-DF2", "program": "VASP 6.6.1", "values": {"volume": 27.34, "a": 10.302}, "minus_measured": {"volume": -0.3, "a": -0.038}, "volume_above_measured_percent": -1.1, "magnetic_order": "antiferromagnetic"}, {"method": "revPBE+D3", "program": "our DFT code", "values": {"volume": 28.42, "a": 10.436}, "minus_measured": {"volume": 0.78, "a": 0.096}, "volume_above_measured_percent": 2.8, "magnetic_order": "antiferromagnetic", "vCPU_hours": 0.22, "longest_run": "Our DFT code, revPBE+D3 single point (20 atoms, 64 k-points, spin-polarised): 26 s on 4 vCPUs (AMD EPYC)"}, {"method": "rVV10", "program": "VASP 6.6.1", "values": {"volume": 27.38, "a": 10.307}, "minus_measured": {"volume": -0.26, "a": -0.033}, "volume_above_measured_percent": -0.9, "magnetic_order": "antiferromagnetic"}, {"method": "vdW-DF-cx", "program": "VASP 6.6.1", "values": {"volume": 27.31, "a": 10.3}, "minus_measured": {"volume": -0.33, "a": -0.04}, "volume_above_measured_percent": -1.2, "magnetic_order": "antiferromagnetic"}, {"method": "vdW-DF2", "program": "VASP 6.6.1", "values": {"volume": 29.35, "a": 10.55}, "minus_measured": {"volume": 1.71, "a": 0.21}, "volume_above_measured_percent": 6.2, "magnetic_order": "antiferromagnetic"}, {"method": "vdW-DF3-opt2", "program": "VASP 6.6.1", "values": {"volume": 26.97, "a": 10.256}, "minus_measured": {"volume": -0.67, "a": -0.084}, "volume_above_measured_percent": -2.4, "magnetic_order": "antiferromagnetic"}], "meta-GGAs": [{"method": "LAK", "program": "VASP 6.6.1", "values": {"volume": 27.53, "a": 10.327}, "minus_measured": {"volume": -0.11, "a": -0.013}, "volume_above_measured_percent": -0.4, "magnetic_order": "ferromagnetic, undecided"}, {"method": "MS2", "program": "VASP 6.6.1", "values": {"volume": 27.77, "a": 10.357}, "minus_measured": {"volume": 0.13, "a": 0.017}, "volume_above_measured_percent": 0.5, "magnetic_order": "antiferromagnetic"}, {"method": "revTPSS", "program": "VASP 6.6.1", "values": {"volume": 28.31, "a": 10.423}, "minus_measured": {"volume": 0.67, "a": 0.083}, "volume_above_measured_percent": 2.4, "magnetic_order": "antiferromagnetic"}, {"method": "r²SCAN", "program": "our DFT code", "values": {"volume": 27.83, "a": 10.363}, "minus_measured": {"volume": 0.19, "a": 0.023}, "volume_above_measured_percent": 0.7, "magnetic_order": "antiferromagnetic", "vCPU_hours": 0.35, "longest_run": "Our DFT code, r²SCAN single point (20 atoms, 108 k-points, spin-polarised): 19 s on 16 vCPUs (Intel Xeon)"}, {"method": "r²SCAN", "program": "VASP 6.6.1", "values": {"volume": 27.72, "a": 10.35}, "minus_measured": {"volume": 0.08, "a": 0.01}, "volume_above_measured_percent": 0.3, "magnetic_order": "antiferromagnetic"}, {"method": "r²SCAN", "program": "ABINIT 10.8.3", "values": {"volume": 27.92, "a": 10.376}, "minus_measured": {"volume": 0.28, "a": 0.036}, "volume_above_measured_percent": 1.0, "magnetic_order": "antiferromagnetic"}, {"method": "r²SCAN+D3", "program": "our DFT code", "values": {"volume": 27.19, "a": 10.284}, "minus_measured": {"volume": -0.45, "a": -0.056}, "volume_above_measured_percent": -1.6, "magnetic_order": "antiferromagnetic", "vCPU_hours": 0.44, "longest_run": "Our DFT code, r²SCAN+D3 single point with band energies (20 atoms, 108 k-points, bands at 30 k-points, spin-polarised): 29 s on 16 vCPUs (Intel Xeon)"}, {"method": "r²SCAN+D4", "program": "our DFT code", "values": {"volume": 27.45, "a": 10.317}, "minus_measured": {"volume": -0.19, "a": -0.023}, "volume_above_measured_percent": -0.7, "magnetic_order": "antiferromagnetic", "vCPU_hours": 0.39, "longest_run": "Our DFT code, r²SCAN+D4 single point with band energies (20 atoms, 108 k-points, bands at 30 k-points, spin-polarised): 37 s on 16 vCPUs (AMD EPYC)"}, {"method": "r²SCAN+rVV10", "program": "our DFT code", "values": {"volume": 26.96, "a": 10.255}, "minus_measured": {"volume": -0.68, "a": -0.085}, "volume_above_measured_percent": -2.5, "magnetic_order": "antiferromagnetic", "vCPU_hours": 0.4, "longest_run": "Our DFT code, r²SCAN+rVV10 single point (20 atoms, 16 k-points, spin-polarised, light settings): 27 s on 4 vCPUs (Intel Xeon)"}], "functionals with a Hubbard U": [{"method": "PBE+U", "program": "our DFT code", "values": {"volume": 29.27, "a": 10.54}, "minus_measured": {"volume": 1.63, "a": 0.2}, "volume_above_measured_percent": 5.9, "magnetic_order": "antiferromagnetic", "vCPU_hours": 0.27, "longest_run": "Our DFT code, PBE+U single point (20 atoms, 64 k-points, spin-polarised): 31 s on 4 vCPUs (AMD EPYC)"}, {"method": "r²SCAN+U+rVV10", "program": "our DFT code", "values": {"volume": 27.04, "a": 10.265}, "minus_measured": {"volume": -0.6, "a": -0.075}, "volume_above_measured_percent": -2.1, "magnetic_order": "antiferromagnetic", "vCPU_hours": 0.38, "longest_run": "Our DFT code, r²SCAN+U+rVV10 single point (20 atoms, 108 k-points, spin-polarised): 27 s on 16 vCPUs (AMD EPYC)"}], "hybrid functionals": [{"method": "B3LYP", "program": "our DFT code", "values": {"volume": 29.78, "a": 10.6}, "minus_measured": {"volume": 2.14, "a": 0.26}, "volume_above_measured_percent": 7.7, "magnetic_order": "antiferromagnetic", "vCPU_hours": 3.9, "longest_run": "Our DFT code, B3LYP relaxation (20 atoms, 16 k-points, spin-polarised, 5 steps): 4.8 min on 16 vCPUs (Intel Xeon)"}, {"method": "HSE06", "program": "our DFT code", "values": {"volume": 28.51, "a": 10.448}, "minus_measured": {"volume": 0.87, "a": 0.108}, "volume_above_measured_percent": 3.2, "magnetic_order": "antiferromagnetic", "vCPU_hours": 3.0, "longest_run": "Our DFT code, HSE06 single point (20 atoms, 16 k-points, spin-polarised): 3.4 min on 16 vCPUs (AMD EPYC)"}, {"method": "HSE06+D3", "program": "our DFT code", "values": {"volume": 26.85, "a": 10.241}, "minus_measured": {"volume": -0.79, "a": -0.099}, "volume_above_measured_percent": -2.9, "magnetic_order": "antiferromagnetic", "vCPU_hours": 3.0, "longest_run": "Our DFT code, HSE06+D3 single point (20 atoms, 16 k-points, spin-polarised): 5.0 min on 16 vCPUs (Intel Xeon)"}, {"method": "HSEsol", "program": "our DFT code", "values": {"volume": 26.95, "a": 10.254}, "minus_measured": {"volume": -0.69, "a": -0.086}, "volume_above_measured_percent": -2.5, "magnetic_order": "antiferromagnetic", "vCPU_hours": 7.5, "longest_run": "Our DFT code, HSEsol relaxation (20 atoms, 16 k-points, spin-polarised, 4 steps): 7.7 min on 16 vCPUs (AMD EPYC)"}, {"method": "PBE0", "program": "our DFT code", "values": {"volume": 28.43, "a": 10.438}, "minus_measured": {"volume": 0.79, "a": 0.098}, "volume_above_measured_percent": 2.9, "magnetic_order": "antiferromagnetic", "vCPU_hours": 3.6, "longest_run": "Our DFT code, PBE0 single point (20 atoms, 16 k-points, spin-polarised): 3.6 min on 16 vCPUs (AMD EPYC)"}, {"method": "r²SCAN0", "program": "our DFT code", "values": {"volume": 27.7, "a": 10.348}, "minus_measured": {"volume": 0.06, "a": 0.008}, "volume_above_measured_percent": 0.2, "magnetic_order": "antiferromagnetic", "vCPU_hours": 3.4, "longest_run": "Our DFT code, r²SCAN0 single point (20 atoms, 16 k-points, spin-polarised): 3.6 min on 16 vCPUs (AMD EPYC)"}, {"method": "r²SCANh", "program": "our DFT code", "values": {"volume": 27.77, "a": 10.357}, "minus_measured": {"volume": 0.13, "a": 0.017}, "volume_above_measured_percent": 0.5, "magnetic_order": "antiferromagnetic", "vCPU_hours": 3.3, "longest_run": "Our DFT code, r²SCANh single point (20 atoms, 16 k-points, spin-polarised): 4.3 min on 16 vCPUs (Intel Xeon)"}]}, "without_a_value": [{"methods": ["SCAN in VASP"], "why": "Our set-up doesn't run it."}, {"methods": ["r²SCAN-L in VASP"], "why": "It gave no result. The electrons settled in another state when the bands were calculated."}, {"methods": ["OFR2 in VASP"], "why": "Our set-up doesn't run it."}]}